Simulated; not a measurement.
{"formula": "GaSb", "space_group": "F-43m", "property": "stiffness", "units": {"bulk modulus": "GPa", "isotropic shear modulus": "GPa", "elastic constant C₁₁": "GPa", "elastic constant C₁₂": "GPa", "elastic constant C₄₄": "GPa", "hardness": "GPa"}, "notes": ["Crystals usually soften as they warm, so a modulus that is measured at room temperature tends to lie below the true one at 0 K.", "A hardness depends on the load, and on the sample's defects and grain size.", "The starting structure is a calculated one from the Materials Project, with 2 atoms in the primitive cell.", "A method without structure_from relaxed the crystal itself. Its time sums all of its runs on this crystal, with any search of magnetic orders. A method with structure_from starts from that ground state, whose runs its time leaves out, and so does one with relaxed_again_from, which then relaxes the crystal by its own method. Runs on elements and free atoms, which many crystals share, are mostly left out too. Machines differ, so like runs' times can differ severalfold. K-points are counted before symmetry."], "measured": [{"quantity": "bulk modulus", "value": 56.4, "conditions": "at 298 K, from ultrasonic wave velocities", "source": "McSkimin et al., Journal of Applied Physics, 1968"}, {"quantity": "isotropic shear modulus", "value": 34.2, "conditions": "from ultrasonic velocities", "source": "quoted by Toher et al., arXiv:1611.05714, 2016"}, {"quantity": "isotropic Poisson's ratio", "value": 0.248, "conditions": "from ultrasonic velocities", "source": "quoted by Toher et al., arXiv:1611.05714, 2016"}, {"quantity": "elastic constant C₁₁", "value": 88.4, "conditions": "at 298 K, from ultrasonic wave velocities", "source": "McSkimin et al., Journal of Applied Physics, 1968"}, {"quantity": "elastic constant C₁₂", "value": 40.3, "conditions": "at 298 K, from ultrasonic wave velocities", "source": "McSkimin et al., Journal of Applied Physics, 1968"}, {"quantity": "elastic constant C₄₄", "value": 43.2, "conditions": "at 298 K, from ultrasonic wave velocities", "source": "McSkimin et al., Journal of Applied Physics, 1968"}, {"quantity": "hardness", "value": 4.5, "conditions": "a Knoop hardness", "source": "quoted by Zhou et al., arXiv:0912.4942, 2009"}], "calculated": {"learned potentials": [{"method": "PET-MAD, Reuss's bound at 300 K, on a structure that the potential relaxed and DFT didn't", "program": "the learned potential PET-MAD", "relaxed_again_from": "r²SCAN+rVV10", "calculation": "quasi-harmonic phonons in a learned potential", "values": {"bulk modulus": 47.1}, "details": {"bulk modulus": "and 48.8 at 0 K without vibrations"}, "minus_measured": {"bulk modulus": -9.3}, "vCPU_hours": 0.05, "longest_run": "The learned potential PET-MAD, relaxation, and quasi-harmonic phonons in supercells (2-atom unit cell): 35 s on 4 vCPUs (AMD EPYC)"}, {"method": "PET-OMAD, Reuss's bound at 300 K, on a structure that the potential relaxed and DFT didn't", "program": "the learned potential PET-OMAD", "relaxed_again_from": "r²SCAN+rVV10", "calculation": "quasi-harmonic phonons in a learned potential", "values": {"bulk modulus": 46.8}, "details": {"bulk modulus": "and 48.1 at 0 K without vibrations"}, "minus_measured": {"bulk modulus": -9.6}, "vCPU_hours": 0.036, "longest_run": "The learned potential PET-OMAD, relaxation, and quasi-harmonic phonons in supercells (2-atom unit cell): 25 s on 4 vCPUs (AMD EPYC)"}, {"method": "PET-OMat, Reuss's bound at 300 K, on a structure that the potential relaxed and DFT didn't", "program": "the learned potential PET-OMat", "relaxed_again_from": "r²SCAN+rVV10", "calculation": "quasi-harmonic phonons in a learned potential", "values": {"bulk modulus": 41.0}, "details": {"bulk modulus": "and 43.3 at 0 K without vibrations"}, "minus_measured": {"bulk modulus": -15.4}, "vCPU_hours": 0.036, "longest_run": "The learned potential PET-OMat, relaxation, and quasi-harmonic phonons in supercells (2-atom unit cell): 23 s on 4 vCPUs (AMD EPYC)"}], "the local density approximation": [{"method": "LDA", "program": "our DFT code", "structure_from": "LDA", "calculation": "small strains", "values": {"bulk modulus": 55.6, "isotropic shear modulus": 33.4, "isotropic Poisson's ratio": 0.25, "elastic constant C₁₁": 86.6, "elastic constant C₁₂": 40.1, "elastic constant C₄₄": 42.5}, "minus_measured": {"bulk modulus": -0.8, "isotropic shear modulus": -0.8, "isotropic Poisson's ratio": 0.002, "elastic constant C₁₁": -1.8, "elastic constant C₁₂": -0.2, "elastic constant C₄₄": -0.7}, "vCPU_hours": 0.16, "longest_run": "Our DFT code, LDA relaxation in a fixed cell for the elastic constants (2 atoms, 19×19×19 k-mesh, 3 steps): 19 s on 16 vCPUs (Intel Xeon)"}], "GGAs": [{"method": "AM05", "program": "VASP 6.6.1", "structure_from": "AM05", "calculation": "small strains", "values": {"bulk modulus": 49.5, "isotropic shear modulus": 31.7, "isotropic Poisson's ratio": 0.236, "elastic constant C₁₁": 79.4, "elastic constant C₁₂": 34.6, "elastic constant C₄₄": 40.0}, "minus_measured": {"bulk modulus": -6.9, "isotropic shear modulus": -2.5, "isotropic Poisson's ratio": -0.012, "elastic constant C₁₁": -9.0, "elastic constant C₁₂": -5.7, "elastic constant C₄₄": -3.2}}, {"method": "BLYP", "program": "our DFT code", "structure_from": "BLYP", "calculation": "small strains", "values": {"bulk modulus": 35.5, "isotropic shear modulus": 26.5, "isotropic Poisson's ratio": 0.201, "elastic constant C₁₁": 61.1, "elastic constant C₁₂": 22.7, "elastic constant C₄₄": 32.9}, "minus_measured": {"bulk modulus": -20.9, "isotropic shear modulus": -7.7, "isotropic Poisson's ratio": -0.047, "elastic constant C₁₁": -27.3, "elastic constant C₁₂": -17.6, "elastic constant C₄₄": -10.3}, "vCPU_hours": 0.16, "longest_run": "Our DFT code, BLYP relaxation in a fixed cell for the elastic constants (2 atoms, 18×18×18 k-mesh, 3 steps): 21 s on 16 vCPUs (Intel Xeon)"}, {"method": "PBE", "program": "our DFT code", "structure_from": "PBE", "calculation": "small strains", "values": {"bulk modulus": 44.7, "isotropic shear modulus": 29.3, "isotropic Poisson's ratio": 0.231, "elastic constant C₁₁": 72.4, "elastic constant C₁₂": 30.9, "elastic constant C₄₄": 36.9}, "minus_measured": {"bulk modulus": -11.7, "isotropic shear modulus": -4.9, "isotropic Poisson's ratio": -0.017, "elastic constant C₁₁": -16.0, "elastic constant C₁₂": -9.4, "elastic constant C₄₄": -6.3}, "vCPU_hours": 0.24, "longest_run": "Our DFT code, PBE relaxation in a fixed cell for the elastic constants (2 atoms, 19×19×19 k-mesh, 3 steps): 37 s on 16 vCPUs (Intel Xeon)"}, {"method": "PBEsol", "program": "our DFT code", "structure_from": "PBEsol", "calculation": "small strains", "values": {"bulk modulus": 51.6, "isotropic shear modulus": 31.4, "isotropic Poisson's ratio": 0.247, "elastic constant C₁₁": 80.8, "elastic constant C₁₂": 37.0, "elastic constant C₄₄": 39.9}, "minus_measured": {"bulk modulus": -4.8, "isotropic shear modulus": -2.8, "isotropic Poisson's ratio": -0.001, "elastic constant C₁₁": -7.6, "elastic constant C₁₂": -3.3, "elastic constant C₄₄": -3.3}, "vCPU_hours": 0.16, "longest_run": "Our DFT code, PBEsol relaxation in a fixed cell for the elastic constants (2 atoms, 19×19×19 k-mesh, 3 steps): 19 s on 16 vCPUs (Intel Xeon)"}, {"method": "PBEsol, Reuss's bound at 300 K, on the crystal relaxed again in that", "program": "Our DFT code; the learned potential PET-OMAD; the learned potential PET-MAD; the learned potential PET-OMat", "relaxed_again_from": "r²SCAN+rVV10", "calculation": "quasi-harmonic phonons", "notes": ["Learned potentials only chose its wavevectors and screened its stability."], "values": {"bulk modulus": 50.1}, "details": {"bulk modulus": "and 51.6 at 0 K without vibrations"}, "minus_measured": {"bulk modulus": -6.3}, "vCPU_hours": 3.4, "longest_run": "Our DFT code, PBEsol single point (12 atoms, 100 k-points): 3.2 min on 4 vCPUs (Intel Xeon)"}, {"method": "revPBE", "program": "our DFT code", "structure_from": "revPBE", "calculation": "small strains", "values": {"bulk modulus": 41.3, "isotropic shear modulus": 28.4, "isotropic Poisson's ratio": 0.22, "elastic constant C₁₁": 68.4, "elastic constant C₁₂": 27.8, "elastic constant C₄₄": 35.6}, "minus_measured": {"bulk modulus": -15.1, "isotropic shear modulus": -5.8, "isotropic Poisson's ratio": -0.028, "elastic constant C₁₁": -20.0, "elastic constant C₁₂": -12.5, "elastic constant C₄₄": -7.6}, "vCPU_hours": 0.19, "longest_run": "Our DFT code, revPBE relaxation in a fixed cell for the elastic constants (2 atoms, 19×19×19 k-mesh, 3 steps): 24 s on 16 vCPUs (Intel Xeon)"}, {"method": "RPBE", "program": "our DFT code", "structure_from": "RPBE", "calculation": "small strains", "values": {"bulk modulus": 40.1, "isotropic shear modulus": 28.1, "isotropic Poisson's ratio": 0.216, "elastic constant C₁₁": 67.0, "elastic constant C₁₂": 26.7, "elastic constant C₄₄": 35.0}, "minus_measured": {"bulk modulus": -16.3, "isotropic shear modulus": -6.1, "isotropic Poisson's ratio": -0.032, "elastic constant C₁₁": -21.4, "elastic constant C₁₂": -13.6, "elastic constant C₄₄": -8.2}, "vCPU_hours": 0.17, "longest_run": "Our DFT code, RPBE relaxation in a fixed cell for the elastic constants (2 atoms, 19×19×19 k-mesh, 3 steps): 20 s on 16 vCPUs (Intel Xeon)"}], "GGAs with dispersion forces": [{"method": "BEEF-vdW", "program": "VASP 6.6.1", "structure_from": "BEEF-vdW", "calculation": "small strains", "values": {"bulk modulus": 40.5, "isotropic shear modulus": 27.4, "isotropic Poisson's ratio": 0.224, "elastic constant C₁₁": 66.3, "elastic constant C₁₂": 27.5, "elastic constant C₄₄": 34.6}, "minus_measured": {"bulk modulus": -15.9, "isotropic shear modulus": -6.8, "isotropic Poisson's ratio": -0.024, "elastic constant C₁₁": -22.1, "elastic constant C₁₂": -12.8, "elastic constant C₄₄": -8.6}}, {"method": "optB86b-vdW", "program": "VASP 6.6.1", "structure_from": "optB86b-vdW", "calculation": "small strains", "values": {"bulk modulus": 47.7, "isotropic shear modulus": 29.3, "isotropic Poisson's ratio": 0.245, "elastic constant C₁₁": 74.8, "elastic constant C₁₂": 34.1, "elastic constant C₄₄": 37.3}, "minus_measured": {"bulk modulus": -8.7, "isotropic shear modulus": -4.9, "isotropic Poisson's ratio": -0.003, "elastic constant C₁₁": -13.6, "elastic constant C₁₂": -6.2, "elastic constant C₄₄": -5.9}}, {"method": "optB88-vdW", "program": "VASP 6.6.1", "structure_from": "optB88-vdW", "calculation": "small strains", "values": {"bulk modulus": 45.0, "isotropic shear modulus": 28.4, "isotropic Poisson's ratio": 0.239, "elastic constant C₁₁": 71.4, "elastic constant C₁₂": 31.8, "elastic constant C₄₄": 36.1}, "minus_measured": {"bulk modulus": -11.4, "isotropic shear modulus": -5.8, "isotropic Poisson's ratio": -0.009, "elastic constant C₁₁": -17.0, "elastic constant C₁₂": -8.5, "elastic constant C₄₄": -7.1}}, {"method": "PBE+D3", "program": "our DFT code", "structure_from": "PBE+D3", "calculation": "small strains", "values": {"bulk modulus": 50.5, "isotropic shear modulus": 30.7, "isotropic Poisson's ratio": 0.247, "elastic constant C₁₁": 78.7, "elastic constant C₁₂": 36.4, "elastic constant C₄₄": 39.5}, "minus_measured": {"bulk modulus": -5.9, "isotropic shear modulus": -3.5, "isotropic Poisson's ratio": -0.001, "elastic constant C₁₁": -9.7, "elastic constant C₁₂": -3.9, "elastic constant C₄₄": -3.7}, "vCPU_hours": 0.15, "longest_run": "Our DFT code, PBE+D3 relaxation in a fixed cell for the elastic constants (2 atoms, 19×19×19 k-mesh, 3 steps): 19 s on 16 vCPUs (Intel Xeon)"}, {"method": "rev-vdW-DF2", "program": "VASP 6.6.1", "structure_from": "rev-vdW-DF2", "calculation": "small strains", "values": {"bulk modulus": 46.2, "isotropic shear modulus": 28.9, "isotropic Poisson's ratio": 0.241, "elastic constant C₁₁": 73.1, "elastic constant C₁₂": 32.8, "elastic constant C₄₄": 36.8}, "minus_measured": {"bulk modulus": -10.2, "isotropic shear modulus": -5.3, "isotropic Poisson's ratio": -0.007, "elastic constant C₁₁": -15.3, "elastic constant C₁₂": -7.5, "elastic constant C₄₄": -6.4}}, {"method": "revPBE+D3", "program": "our DFT code", "structure_from": "revPBE+D3", "calculation": "small strains", "values": {"bulk modulus": 52.7, "isotropic shear modulus": 31.3, "isotropic Poisson's ratio": 0.252, "elastic constant C₁₁": 81.0, "elastic constant C₁₂": 38.5, "elastic constant C₄₄": 40.6}, "minus_measured": {"bulk modulus": -3.7, "isotropic shear modulus": -2.9, "isotropic Poisson's ratio": 0.004, "elastic constant C₁₁": -7.4, "elastic constant C₁₂": -1.8, "elastic constant C₄₄": -2.6}, "vCPU_hours": 0.13, "longest_run": "Our DFT code, revPBE+D3 relaxation in a fixed cell for the elastic constants (2 atoms, 19×19×19 k-mesh, 3 steps): 17 s on 16 vCPUs (Intel Xeon)"}, {"method": "rVV10", "program": "VASP 6.6.1", "structure_from": "rVV10", "calculation": "small strains", "values": {"bulk modulus": 43.6, "isotropic shear modulus": 27.1, "isotropic Poisson's ratio": 0.242, "elastic constant C₁₁": 68.6, "elastic constant C₁₂": 31.0, "elastic constant C₄₄": 34.7}, "minus_measured": {"bulk modulus": -12.8, "isotropic shear modulus": -7.1, "isotropic Poisson's ratio": -0.006, "elastic constant C₁₁": -19.8, "elastic constant C₁₂": -9.3, "elastic constant C₄₄": -8.5}}, {"method": "vdW-DF-cx", "program": "VASP 6.6.1", "structure_from": "vdW-DF-cx", "calculation": "small strains", "values": {"bulk modulus": 50.0, "isotropic shear modulus": 30.0, "isotropic Poisson's ratio": 0.25, "elastic constant C₁₁": 77.7, "elastic constant C₁₂": 36.1, "elastic constant C₄₄": 38.3}, "minus_measured": {"bulk modulus": -6.4, "isotropic shear modulus": -4.2, "isotropic Poisson's ratio": 0.002, "elastic constant C₁₁": -10.7, "elastic constant C₁₂": -4.2, "elastic constant C₄₄": -4.9}}, {"method": "vdW-DF2", "program": "VASP 6.6.1", "structure_from": "vdW-DF2", "calculation": "small strains", "values": {"bulk modulus": 32.5, "isotropic shear modulus": 22.8, "isotropic Poisson's ratio": 0.216, "elastic constant C₁₁": 54.1, "elastic constant C₁₂": 21.7, "elastic constant C₄₄": 28.6}, "minus_measured": {"bulk modulus": -23.9, "isotropic shear modulus": -11.4, "isotropic Poisson's ratio": -0.032, "elastic constant C₁₁": -34.3, "elastic constant C₁₂": -18.6, "elastic constant C₄₄": -14.6}}, {"method": "vdW-DF3-opt2", "program": "VASP 6.6.1", "structure_from": "vdW-DF3-opt2", "calculation": "small strains", "values": {"bulk modulus": 47.0, "isotropic shear modulus": 29.1, "isotropic Poisson's ratio": 0.243, "elastic constant C₁₁": 73.9, "elastic constant C₁₂": 33.5, "elastic constant C₄₄": 37.1}, "minus_measured": {"bulk modulus": -9.4, "isotropic shear modulus": -5.1, "isotropic Poisson's ratio": -0.005, "elastic constant C₁₁": -14.5, "elastic constant C₁₂": -6.8, "elastic constant C₄₄": -6.1}}], "meta-GGAs": [{"method": "LAK", "program": "VASP 6.6.1", "structure_from": "LAK", "calculation": "small strains", "values": {"bulk modulus": 49.5, "isotropic shear modulus": 36.2, "isotropic Poisson's ratio": 0.206, "elastic constant C₁₁": 84.2, "elastic constant C₁₂": 32.1, "elastic constant C₄₄": 45.1}, "minus_measured": {"bulk modulus": -6.9, "isotropic shear modulus": 2.0, "isotropic Poisson's ratio": -0.042, "elastic constant C₁₁": -4.2, "elastic constant C₁₂": -8.2, "elastic constant C₄₄": 1.9}}, {"method": "MS2", "program": "VASP 6.6.1", "structure_from": "MS2", "calculation": "small strains", "values": {"bulk modulus": 51.1, "isotropic shear modulus": 32.6, "isotropic Poisson's ratio": 0.237, "elastic constant C₁₁": 81.6, "elastic constant C₁₂": 35.9, "elastic constant C₄₄": 41.4}, "minus_measured": {"bulk modulus": -5.3, "isotropic shear modulus": -1.6, "isotropic Poisson's ratio": -0.011, "elastic constant C₁₁": -6.8, "elastic constant C₁₂": -4.4, "elastic constant C₄₄": -1.8}}, {"method": "OFR2", "program": "VASP 6.6.1", "structure_from": "OFR2", "calculation": "small strains", "values": {"bulk modulus": 62.7, "isotropic shear modulus": 33.4, "isotropic Poisson's ratio": 0.274, "elastic constant C₁₁": 94.1, "elastic constant C₁₂": 47.1, "elastic constant C₄₄": 42.4}, "minus_measured": {"bulk modulus": 6.3, "isotropic shear modulus": -0.8, "isotropic Poisson's ratio": 0.026, "elastic constant C₁₁": 5.7, "elastic constant C₁₂": 6.8, "elastic constant C₄₄": -0.8}}, {"method": "r²SCAN", "program": "our DFT code", "structure_from": "r²SCAN", "calculation": "small strains", "values": {"bulk modulus": 53.4, "isotropic shear modulus": 34.8, "isotropic Poisson's ratio": 0.233, "elastic constant C₁₁": 86.4, "elastic constant C₁₂": 37.0, "elastic constant C₄₄": 43.7}, "minus_measured": {"bulk modulus": -3.0, "isotropic shear modulus": 0.6, "isotropic Poisson's ratio": -0.015, "elastic constant C₁₁": -2.0, "elastic constant C₁₂": -3.3, "elastic constant C₄₄": 0.5}, "vCPU_hours": 0.24, "longest_run": "Our DFT code, r²SCAN relaxation in a fixed cell for the elastic constants (2 atoms, 19×19×19 k-mesh, 3 steps): 29 s on 16 vCPUs (Intel Xeon)"}, {"method": "r²SCAN", "program": "VASP 6.6.1", "structure_from": "r²SCAN", "calculation": "small strains", "values": {"bulk modulus": 53.2, "isotropic shear modulus": 34.6, "isotropic Poisson's ratio": 0.232, "elastic constant C₁₁": 85.9, "elastic constant C₁₂": 36.8, "elastic constant C₄₄": 43.6}, "minus_measured": {"bulk modulus": -3.2, "isotropic shear modulus": 0.4, "isotropic Poisson's ratio": -0.016, "elastic constant C₁₁": -2.5, "elastic constant C₁₂": -3.5, "elastic constant C₄₄": 0.4}}, {"method": "r²SCAN+D3", "program": "our DFT code", "structure_from": "r²SCAN+D3", "calculation": "small strains", "values": {"bulk modulus": 55.8, "isotropic shear modulus": 35.4, "isotropic Poisson's ratio": 0.238, "elastic constant C₁₁": 89.0, "elastic constant C₁₂": 39.2, "elastic constant C₄₄": 44.8}, "minus_measured": {"bulk modulus": -0.6, "isotropic shear modulus": 1.2, "isotropic Poisson's ratio": -0.01, "elastic constant C₁₁": 0.6, "elastic constant C₁₂": -1.1, "elastic constant C₄₄": 1.6}, "vCPU_hours": 0.1, "longest_run": "Our DFT code, r²SCAN+D3 relaxation in a fixed cell for the elastic constants (2 atoms, 1,024 k-points, 3 steps): 62 s on 4 vCPUs (Intel Xeon)"}, {"method": "r²SCAN+D4", "program": "our DFT code", "structure_from": "r²SCAN+D4", "calculation": "small strains", "values": {"bulk modulus": 55.5, "isotropic shear modulus": 35.3, "isotropic Poisson's ratio": 0.238, "elastic constant C₁₁": 88.7, "elastic constant C₁₂": 38.9, "elastic constant C₄₄": 44.6}, "minus_measured": {"bulk modulus": -0.9, "isotropic shear modulus": 1.1, "isotropic Poisson's ratio": -0.01, "elastic constant C₁₁": 0.3, "elastic constant C₁₂": -1.4, "elastic constant C₄₄": 1.4}, "vCPU_hours": 0.15, "longest_run": "Our DFT code, r²SCAN+D4 relaxation in a fixed cell for the elastic constants (2 atoms, 1,024 k-points, 3 steps): 65 s on 4 vCPUs (Intel Xeon)"}, {"method": "r²SCAN+rVV10", "program": "our DFT code", "structure_from": "r²SCAN+rVV10", "calculation": "small strains", "values": {"bulk modulus": 55.9, "isotropic shear modulus": 34.9, "isotropic Poisson's ratio": 0.242, "elastic constant C₁₁": 88.6, "elastic constant C₁₂": 39.6, "elastic constant C₄₄": 44.2}, "minus_measured": {"bulk modulus": -0.5, "isotropic shear modulus": 0.7, "isotropic Poisson's ratio": -0.006, "elastic constant C₁₁": 0.2, "elastic constant C₁₂": -0.7, "elastic constant C₄₄": 1.0}, "vCPU_hours": 0.16, "longest_run": "Our DFT code, r²SCAN+rVV10 relaxation in a fixed cell for the elastic constants (2 atoms, 1,024 k-points, 3 steps): 1.7 min on 4 vCPUs (Intel Xeon)"}, {"method": "r²SCAN+rVV10, Reuss's bound at 300 K", "program": "Our DFT code; the learned potential PET-OMAD; the learned potential PET-MAD; the learned potential PET-OMat", "structure_from": "r²SCAN+rVV10", "calculation": "quasi-harmonic phonons", "notes": ["Learned potentials only chose its wavevectors and screened its stability."], "values": {"bulk modulus": 54.4}, "details": {"bulk modulus": "and 55.9 at 0 K without vibrations"}, "minus_measured": {"bulk modulus": -2.0}, "vCPU_hours": 13, "longest_run": "Our DFT code, r²SCAN+rVV10 single point (12 atoms, 160 k-points): 3.6 min on 16 vCPUs (Intel Xeon)"}, {"method": "SCAN", "program": "VASP 6.6.1", "structure_from": "SCAN", "calculation": "small strains", "values": {"bulk modulus": 54.9, "isotropic shear modulus": 34.1, "isotropic Poisson's ratio": 0.243, "elastic constant C₁₁": 86.7, "elastic constant C₁₂": 39.0, "elastic constant C₄₄": 43.3}, "minus_measured": {"bulk modulus": -1.5, "isotropic shear modulus": -0.1, "isotropic Poisson's ratio": -0.005, "elastic constant C₁₁": -1.7, "elastic constant C₁₂": -1.3, "elastic constant C₄₄": 0.1}}], "hybrid functionals": [{"method": "B3LYP", "program": "our DFT code", "structure_from": "B3LYP", "calculation": "small strains in a hybrid", "notes": ["Our DFT code strained the relaxed crystal in B3LYP. Its stresses are corrected for a coarse k-mesh by runs of r²SCAN.", "With unscreened exchange a metal's shear constants may be further off."], "caution": "Some of these results are doubtful; see the notes after them.", "values": {"bulk modulus": 44.4, "isotropic shear modulus": 33.1, "isotropic Poisson's ratio": 0.201, "elastic constant C₁₁": 76.5, "elastic constant C₁₂": 28.3, "elastic constant C₄₄": 41.0}, "minus_measured": {"bulk modulus": -12.0, "isotropic shear modulus": -1.1, "isotropic Poisson's ratio": -0.047, "elastic constant C₁₁": -11.9, "elastic constant C₁₂": -12.0, "elastic constant C₄₄": -2.2}, "vCPU_hours": 2.4, "longest_run": "Our DFT code, B3LYP relaxation in a fixed cell for the elastic constants (2 atoms, 9×9×9 k-mesh, 3 steps): 2.9 min on 16 vCPUs (AMD EPYC)", "notes_on_the_results": {"notes": ["r²SCAN has next to no gap there, so that correction is rough.", "With 1,000 k-points on the coarse mesh in place of 729, the bulk and shear moduli are 44.5 and 33.1 GPa, and single strains' stiffnesses move by up to 1%."]}}, {"method": "HSE06", "program": "our DFT code", "structure_from": "HSE06", "calculation": "small strains in HSE06", "notes": ["Our DFT code strained the relaxed crystal in HSE06. Its stresses are corrected for a coarse k-mesh by runs of r²SCAN."], "values": {"bulk modulus": 53.4, "isotropic shear modulus": 35.9, "isotropic Poisson's ratio": 0.225, "elastic constant C₁₁": 87.0, "elastic constant C₁₂": 36.7, "elastic constant C₄₄": 45.7}, "minus_measured": {"bulk modulus": -3.0, "isotropic shear modulus": 1.7, "isotropic Poisson's ratio": -0.023, "elastic constant C₁₁": -1.4, "elastic constant C₁₂": -3.6, "elastic constant C₄₄": 2.5}, "vCPU_hours": 0.66, "longest_run": "Our DFT code, r²SCAN relaxation in a fixed cell for the elastic constants (2 atoms, 19×19×19 k-mesh, 3 steps): 46 s on 16 vCPUs (Intel Xeon)"}, {"method": "HSE06+D3", "program": "our DFT code", "structure_from": "HSE06+D3", "calculation": "small strains in HSE06", "notes": ["Our DFT code strained the relaxed crystal in HSE06+D3. Its stresses are corrected for a coarse k-mesh by runs of r²SCAN+rVV10."], "values": {"bulk modulus": 60.7, "isotropic shear modulus": 37.5, "isotropic Poisson's ratio": 0.244, "elastic constant C₁₁": 94.8, "elastic constant C₁₂": 43.6, "elastic constant C₄₄": 48.5}, "minus_measured": {"bulk modulus": 4.3, "isotropic shear modulus": 3.3, "isotropic Poisson's ratio": -0.004, "elastic constant C₁₁": 6.4, "elastic constant C₁₂": 3.3, "elastic constant C₄₄": 5.3}, "vCPU_hours": 0.26, "longest_run": "Our DFT code, r²SCAN+rVV10 relaxation in a fixed cell for the elastic constants (2 atoms, 1,024 k-points, 3 steps): 34 s on 4 vCPUs (Intel Xeon)"}, {"method": "HSEsol", "program": "our DFT code", "structure_from": "HSEsol", "calculation": "small strains in a hybrid", "notes": ["Our DFT code strained the relaxed crystal in HSEsol. Its stresses are corrected for a coarse k-mesh by runs of r²SCAN."], "values": {"bulk modulus": 58.0, "isotropic shear modulus": 37.1, "isotropic Poisson's ratio": 0.236, "elastic constant C₁₁": 92.7, "elastic constant C₁₂": 40.7, "elastic constant C₄₄": 47.2}, "minus_measured": {"bulk modulus": 1.6, "isotropic shear modulus": 2.9, "isotropic Poisson's ratio": -0.012, "elastic constant C₁₁": 4.3, "elastic constant C₁₂": 0.4, "elastic constant C₄₄": 4.0}, "vCPU_hours": 0.47, "longest_run": "Our DFT code, HSEsol relaxation in a fixed cell for the elastic constants (2 atoms, 5×5×5 k-mesh, 3 steps): 46 s on 16 vCPUs (AMD EPYC)"}, {"method": "PBE0", "program": "our DFT code", "structure_from": "PBE0", "calculation": "small strains in a hybrid", "notes": ["Our DFT code strained the relaxed crystal in PBE0. Its stresses are corrected for a coarse k-mesh by runs of r²SCAN."], "values": {"bulk modulus": 54.9, "isotropic shear modulus": 36.5, "isotropic Poisson's ratio": 0.228, "elastic constant C₁₁": 88.8, "elastic constant C₁₂": 37.9, "elastic constant C₄₄": 46.5}, "minus_measured": {"bulk modulus": -1.5, "isotropic shear modulus": 2.3, "isotropic Poisson's ratio": -0.02, "elastic constant C₁₁": 0.4, "elastic constant C₁₂": -2.4, "elastic constant C₄₄": 3.3}, "vCPU_hours": 0.68, "longest_run": "Our DFT code, PBE0 relaxation in a fixed cell for the elastic constants (2 atoms, 5×5×5 k-mesh, 3 steps): 49 s on 16 vCPUs (AMD EPYC)"}, {"method": "r²SCAN0", "program": "our DFT code", "structure_from": "r²SCAN0", "calculation": "small strains in a hybrid", "notes": ["Our DFT code strained the relaxed crystal in r²SCAN0. Its stresses are corrected for a coarse k-mesh by runs of r²SCAN."], "values": {"bulk modulus": 59.1, "isotropic shear modulus": 39.2, "isotropic Poisson's ratio": 0.229, "elastic constant C₁₁": 95.7, "elastic constant C₁₂": 40.8, "elastic constant C₄₄": 49.7}, "minus_measured": {"bulk modulus": 2.7, "isotropic shear modulus": 5.0, "isotropic Poisson's ratio": -0.019, "elastic constant C₁₁": 7.3, "elastic constant C₁₂": 0.5, "elastic constant C₄₄": 6.5}, "vCPU_hours": 0.43, "longest_run": "Our DFT code, r²SCAN relaxation in a fixed cell for the elastic constants (2 atoms, 1,024 k-points, 3 steps): 44 s on 4 vCPUs (AMD EPYC)"}, {"method": "r²SCANh", "program": "our DFT code", "structure_from": "r²SCANh", "calculation": "small strains in a hybrid", "notes": ["Our DFT code strained the relaxed crystal in r²SCANh. Its stresses are corrected for a coarse k-mesh by runs of r²SCAN."], "values": {"bulk modulus": 55.7, "isotropic shear modulus": 36.9, "isotropic Poisson's ratio": 0.228, "elastic constant C₁₁": 90.1, "elastic constant C₁₂": 38.5, "elastic constant C₄₄": 46.9}, "minus_measured": {"bulk modulus": -0.7, "isotropic shear modulus": 2.7, "isotropic Poisson's ratio": -0.02, "elastic constant C₁₁": 1.7, "elastic constant C₁₂": -1.8, "elastic constant C₄₄": 3.7}, "vCPU_hours": 0.98, "longest_run": "Our DFT code, r²SCAN relaxation in a fixed cell for the elastic constants (2 atoms, 19×19×19 k-mesh, 3 steps): 75 s on 16 vCPUs (AMD EPYC)"}], "the RPA": [{"method": "RPA", "program": "VASP 6.6.1; our DFT code", "structure_from": "r²SCAN+rVV10", "calculation": "the RPA on the bulk modulus", "uncertainty_of_the_calculation": {"bulk modulus": 6.9}, "values": {"bulk modulus": 57.8}, "minus_measured": {"bulk modulus": 1.4}}], "quantum Monte Carlo and coupled clusters": [{"method": "AFQMC, under hydrostatic pressure", "program": "Our DFT code; VASP 6.6.1", "structure_from": "r²SCAN+rVV10", "calculation": "AFQMC on the volume", "qualified_as": {"bulk modulus": "in a supercell of 8 atoms, carried to the infinite crystal by the RPA"}, "uncertainty_of_the_calculation": {"bulk modulus": 5.0}, "notes": ["Our DFT code calculated the energy by auxiliary-field quantum Monte Carlo (AFQMC) at 25.73, 28.43 and 31.42 Å³ per atom, in a supercell of 8 atoms at one k-point, with a basis made from PBEsol's orbitals. VASP carried it to the infinite crystal by the random-phase approximation (RPA) on Hartree–Fock orbitals."], "values": {"bulk modulus": 69.9}, "minus_measured": {"bulk modulus": 13.5}}]}}